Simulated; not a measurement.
{"formula": "PtSn", "space_group": "P6_3/mmc", "property": "cell", "units": {"volume": "Å³ per atom", "a": "Å", "c": "Å"}, "notes": ["The measured volume is a single paper's, mostly at room temperature, and other papers' can differ from it by 1 or 2%.", "A calculated cell leaves out zero-point and thermal expansion, unless its method names them.", "The starting structure is a measured one from the Crystallography Open Database, with 4 atoms in the primitive cell.", "A method without structure_from relaxed the crystal itself. Its time sums all of its runs on this crystal, with any search of magnetic orders. A method with structure_from starts from that ground state, whose runs its time leaves out, and so does one with relaxed_again_from, which then relaxes the crystal by its own method. Runs on elements and free atoms, which many crystals share, are mostly left out too. Machines differ, so like runs' times can differ severalfold. K-points are counted before symmetry."], "measured": [{"quantity": "volume", "value": 19.91, "conditions": "at an unlisted temperature", "source": "Durussel et al., Journal of Alloys and Compounds 215, 175, 1994; COD 1539840"}, {"quantity": "a", "value": 4.108, "conditions": "at an unlisted temperature", "source": "Durussel et al., Journal of Alloys and Compounds 215, 175, 1994; COD 1539840"}, {"quantity": "c", "value": 5.45, "conditions": "at an unlisted temperature", "source": "Durussel et al., Journal of Alloys and Compounds 215, 175, 1994; COD 1539840"}], "calculated": {"learned potentials": [{"method": "MACE-MPA-0 (a learned potential that was trained on PBE), at its own relaxed structure and not DFT's", "program": "UPET 0.3.1; MACE 0.3.16; ASE 3.30", "calculation": "a look by learned potentials", "values": {"volume": 20.93}, "minus_measured": {"volume": 1.02}, "vCPU_hours": 0.32, "longest_run": "The learned potentials MACE-MPA-0, PET-MAD, PET-OMat and PET-OMATPES, relaxation in each (18 atoms): 42 s on 4 vCPUs (AMD EPYC)", "time_is_shared_with": ["PET-MAD", "PET-OMATPES", "PET-OMat"]}, {"method": "PET-MAD (a learned potential that was trained on r²SCAN), at its own relaxed structure and not DFT's", "program": "UPET 0.3.1; MACE 0.3.16; ASE 3.30", "calculation": "a look by learned potentials", "values": {"volume": 20.26}, "minus_measured": {"volume": 0.35}, "vCPU_hours": 0.32, "longest_run": "The learned potentials MACE-MPA-0, PET-MAD, PET-OMat and PET-OMATPES, relaxation in each (18 atoms): 42 s on 4 vCPUs (AMD EPYC)", "time_is_shared_with": ["PET-OMATPES", "PET-OMat", "MACE-MPA-0"]}, {"method": "PET-OMat (a learned potential that was trained on PBE), at its own relaxed structure and not DFT's", "program": "UPET 0.3.1; MACE 0.3.16; ASE 3.30", "calculation": "a look by learned potentials", "values": {"volume": 20.8}, "minus_measured": {"volume": 0.89}, "vCPU_hours": 0.32, "longest_run": "The learned potentials MACE-MPA-0, PET-MAD, PET-OMat and PET-OMATPES, relaxation in each (18 atoms): 42 s on 4 vCPUs (AMD EPYC)", "time_is_shared_with": ["PET-MAD", "PET-OMATPES", "MACE-MPA-0"]}, {"method": "PET-OMATPES (a learned potential that was trained on r²SCAN), at its own relaxed structure and not DFT's", "program": "UPET 0.3.1; MACE 0.3.16; ASE 3.30", "calculation": "a look by learned potentials", "values": {"volume": 20.37}, "minus_measured": {"volume": 0.46}, "vCPU_hours": 0.32, "longest_run": "The learned potentials MACE-MPA-0, PET-MAD, PET-OMat and PET-OMATPES, relaxation in each (18 atoms): 42 s on 4 vCPUs (AMD EPYC)", "time_is_shared_with": ["PET-MAD", "PET-OMat", "MACE-MPA-0"]}], "the local density approximation": [{"method": "LDA", "program": "our DFT code", "values": {"volume": 19.6, "a": 4.092, "c": 5.405}, "minus_measured": {"volume": -0.31, "a": -0.016, "c": -0.045}, "volume_above_measured_percent": -1.6, "vCPU_hours": 0.039, "longest_run": "Our DFT code, LDA relaxation (4 atoms, 3,072 k-points, 5 steps): 10 s on 4 vCPUs (AMD EPYC)"}], "GGAs": [{"method": "AM05", "program": "VASP 6.6.1", "values": {"volume": 19.94, "a": 4.118, "c": 5.429}, "minus_measured": {"volume": 0.03, "a": 0.01, "c": -0.021}, "volume_above_measured_percent": 0.1}, {"method": "BLYP", "program": "our DFT code", "values": {"volume": 22.27, "a": 4.277, "c": 5.622}, "minus_measured": {"volume": 2.36, "a": 0.169, "c": 0.172}, "volume_above_measured_percent": 11.8, "vCPU_hours": 0.037, "longest_run": "Our DFT code, BLYP relaxation (4 atoms, 3,072 k-points, 4 steps): 10 s on 4 vCPUs (AMD EPYC)"}, {"method": "PBE", "program": "VASP 6.6.1", "values": {"volume": 20.88, "a": 4.184, "c": 5.511}, "minus_measured": {"volume": 0.97, "a": 0.076, "c": 0.061}, "volume_above_measured_percent": 4.9}, {"method": "PBE", "program": "our DFT code", "values": {"volume": 20.89, "a": 4.184, "c": 5.51}, "minus_measured": {"volume": 0.98, "a": 0.076, "c": 0.06}, "volume_above_measured_percent": 4.9, "vCPU_hours": 0.041, "longest_run": "Our DFT code, PBE relaxation (4 atoms, 3,072 k-points, 5 steps): 11 s on 4 vCPUs (AMD EPYC)"}, {"method": "PBEsol", "program": "our DFT code", "values": {"volume": 20.03, "a": 4.124, "c": 5.439}, "minus_measured": {"volume": 0.12, "a": 0.016, "c": -0.011}, "volume_above_measured_percent": 0.6, "vCPU_hours": 0.037, "longest_run": "Our DFT code, PBEsol relaxation (4 atoms, 3,072 k-points, 5 steps): 11 s on 4 vCPUs (AMD EPYC)"}, {"method": "PBEsol", "program": "VASP 6.6.1", "values": {"volume": 20.02, "a": 4.123, "c": 5.438}, "minus_measured": {"volume": 0.11, "a": 0.015, "c": -0.012}, "volume_above_measured_percent": 0.5}, {"method": "revPBE", "program": "our DFT code", "values": {"volume": 21.2, "a": 4.206, "c": 5.534}, "minus_measured": {"volume": 1.29, "a": 0.098, "c": 0.084}, "volume_above_measured_percent": 6.5, "vCPU_hours": 0.039, "longest_run": "Our DFT code, revPBE relaxation (4 atoms, 3,072 k-points, 5 steps): 11 s on 4 vCPUs (AMD EPYC)"}, {"method": "RPBE", "program": "our DFT code", "values": {"volume": 21.32, "a": 4.215, "c": 5.543}, "minus_measured": {"volume": 1.41, "a": 0.107, "c": 0.093}, "volume_above_measured_percent": 7.1, "vCPU_hours": 0.04, "longest_run": "Our DFT code, RPBE relaxation (4 atoms, 3,072 k-points, 5 steps): 12 s on 4 vCPUs (AMD EPYC)"}], "GGAs with dispersion forces": [{"method": "BEEF-vdW", "program": "VASP 6.6.1", "values": {"volume": 21.35, "a": 4.211, "c": 5.563}, "minus_measured": {"volume": 1.44, "a": 0.103, "c": 0.113}, "volume_above_measured_percent": 7.2}, {"method": "optB86b-vdW", "program": "VASP 6.6.1", "values": {"volume": 20.45, "a": 4.15, "c": 5.485}, "minus_measured": {"volume": 0.54, "a": 0.042, "c": 0.035}, "volume_above_measured_percent": 2.7}, {"method": "optB88-vdW", "program": "VASP 6.6.1", "values": {"volume": 20.91, "a": 4.181, "c": 5.526}, "minus_measured": {"volume": 1.0, "a": 0.073, "c": 0.076}, "volume_above_measured_percent": 5.0}, {"method": "PBE+D3", "program": "our DFT code", "values": {"volume": 20.2, "a": 4.131, "c": 5.467}, "minus_measured": {"volume": 0.29, "a": 0.023, "c": 0.017}, "volume_above_measured_percent": 1.5, "vCPU_hours": 0.04, "longest_run": "Our DFT code, PBE+D3 relaxation (4 atoms, 3,072 k-points, 5 steps): 10 s on 4 vCPUs (AMD EPYC)"}, {"method": "rev-vdW-DF2", "program": "VASP 6.6.1", "values": {"volume": 20.54, "a": 4.156, "c": 5.491}, "minus_measured": {"volume": 0.63, "a": 0.048, "c": 0.041}, "volume_above_measured_percent": 3.1}, {"method": "revPBE+D3", "program": "our DFT code", "values": {"volume": 19.91, "a": 4.107, "c": 5.45}, "minus_measured": {"volume": 0.0, "a": -0.001, "c": 0.0}, "volume_above_measured_percent": 0.0, "vCPU_hours": 0.037, "longest_run": "Our DFT code, revPBE+D3 relaxation (4 atoms, 3,072 k-points, 5 steps): 10 s on 4 vCPUs (AMD EPYC)"}, {"method": "rVV10", "program": "VASP 6.6.1", "values": {"volume": 21.58, "a": 4.226, "c": 5.583}, "minus_measured": {"volume": 1.67, "a": 0.118, "c": 0.133}, "volume_above_measured_percent": 8.4}, {"method": "vdW-DF-cx", "program": "VASP 6.6.1", "values": {"volume": 20.14, "a": 4.128, "c": 5.458}, "minus_measured": {"volume": 0.23, "a": 0.02, "c": 0.008}, "volume_above_measured_percent": 1.1}, {"method": "vdW-DF2", "program": "VASP 6.6.1", "values": {"volume": 23.32, "a": 4.339, "c": 5.72}, "minus_measured": {"volume": 3.41, "a": 0.231, "c": 0.27}, "volume_above_measured_percent": 17.1}, {"method": "vdW-DF3-opt2", "program": "VASP 6.6.1", "values": {"volume": 20.47, "a": 4.152, "c": 5.485}, "minus_measured": {"volume": 0.56, "a": 0.044, "c": 0.035}, "volume_above_measured_percent": 2.8}], "meta-GGAs": [{"method": "LAK", "program": "VASP 6.6.1", "values": {"volume": 21.35, "a": 4.21, "c": 5.565}, "minus_measured": {"volume": 1.44, "a": 0.102, "c": 0.115}, "volume_above_measured_percent": 7.2}, {"method": "MS2", "program": "VASP 6.6.1", "values": {"volume": 20.28, "a": 4.153, "c": 5.433}, "minus_measured": {"volume": 0.37, "a": 0.045, "c": -0.017}, "volume_above_measured_percent": 1.9}, {"method": "OFR2", "program": "VASP 6.6.1", "values": {"volume": 20.04, "a": 4.122, "c": 5.447}, "minus_measured": {"volume": 0.13, "a": 0.014, "c": -0.003}, "volume_above_measured_percent": 0.6}, {"method": "r²SCAN", "program": "our DFT code", "values": {"volume": 20.29, "a": 4.137, "c": 5.475}, "minus_measured": {"volume": 0.38, "a": 0.029, "c": 0.025}, "volume_above_measured_percent": 1.9, "vCPU_hours": 0.063, "longest_run": "Our DFT code, r²SCAN single point with band energies (4 atoms, 700 k-points, bands at 218 k-points): 7 s on 4 vCPUs (AMD EPYC)"}, {"method": "r²SCAN", "program": "VASP 6.6.1", "values": {"volume": 20.31, "a": 4.14, "c": 5.474}, "minus_measured": {"volume": 0.4, "a": 0.032, "c": 0.024}, "volume_above_measured_percent": 2.0}, {"method": "r²SCAN", "program": "ABINIT 10.8.3", "values": {"volume": 20.33, "a": 4.138, "c": 5.484}, "minus_measured": {"volume": 0.42, "a": 0.03, "c": 0.034}, "volume_above_measured_percent": 2.1}, {"method": "r²SCAN+D3", "program": "our DFT code", "values": {"volume": 20.01, "a": 4.115, "c": 5.456}, "minus_measured": {"volume": 0.1, "a": 0.007, "c": 0.006}, "volume_above_measured_percent": 0.5, "vCPU_hours": 0.084, "longest_run": "Our DFT code, r²SCAN+D3 relaxation (4 atoms, 3,072 k-points, 4 steps): 12 s on 16 vCPUs (Intel Xeon)"}, {"method": "r²SCAN+D4", "program": "our DFT code", "values": {"volume": 20.11, "a": 4.124, "c": 5.463}, "minus_measured": {"volume": 0.2, "a": 0.016, "c": 0.013}, "volume_above_measured_percent": 1.0, "vCPU_hours": 0.05, "longest_run": "Our DFT code, r²SCAN+D4 relaxation (4 atoms, 567 k-points, 5 steps): 7 s on 4 vCPUs (AMD EPYC)"}, {"method": "r²SCAN+rVV10", "program": "our DFT code", "values": {"volume": 20.05, "a": 4.119, "c": 5.458}, "minus_measured": {"volume": 0.14, "a": 0.011, "c": 0.008}, "volume_above_measured_percent": 0.7, "vCPU_hours": 0.06, "longest_run": "Our DFT code, r²SCAN+rVV10 single point with density of states (4 atoms, 2,156 k-points): 8 s on 4 vCPUs (AMD EPYC)"}, {"method": "SCAN", "program": "VASP 6.6.1", "values": {"volume": 19.83, "a": 4.113, "c": 5.415}, "minus_measured": {"volume": -0.08, "a": 0.005, "c": -0.035}, "volume_above_measured_percent": -0.4}], "hybrid functionals": [{"method": "B3LYP", "program": "our DFT code", "values": {"volume": 21.28, "a": 4.201, "c": 5.569}, "minus_measured": {"volume": 1.37, "a": 0.093, "c": 0.119}, "volume_above_measured_percent": 6.9, "vCPU_hours": 1.4, "longest_run": "Our DFT code, B3LYP single point (4 atoms, 384 k-points, spin-polarised): 97 s on 16 vCPUs (Intel Xeon)"}, {"method": "HSE06", "program": "our DFT code", "values": {"volume": 20.16, "a": 4.125, "c": 5.47}, "minus_measured": {"volume": 0.25, "a": 0.017, "c": 0.02}, "volume_above_measured_percent": 1.2, "vCPU_hours": 0.87, "longest_run": "Our DFT code, HSE06 relaxation (4 atoms, 384 k-points, 4 steps): 83 s on 16 vCPUs (AMD EPYC)"}, {"method": "HSE06", "program": "VASP 6.6.1", "values": {"volume": 20.12, "a": 4.122, "c": 5.471}, "minus_measured": {"volume": 0.21, "a": 0.014, "c": 0.021}, "volume_above_measured_percent": 1.1}, {"method": "HSE06+D3", "program": "our DFT code", "values": {"volume": 19.35, "a": 4.064, "c": 5.41}, "minus_measured": {"volume": -0.56, "a": -0.044, "c": -0.04}, "volume_above_measured_percent": -2.8, "vCPU_hours": 1.6, "longest_run": "Our DFT code, HSE06+D3 relaxation (4 atoms, 384 k-points, 5 steps): 3.7 min on 16 vCPUs (Intel Xeon)"}, {"method": "HSEsol", "program": "our DFT code", "values": {"volume": 19.66, "a": 4.091, "c": 5.427}, "minus_measured": {"volume": -0.25, "a": -0.017, "c": -0.023}, "volume_above_measured_percent": -1.3, "vCPU_hours": 1.0, "longest_run": "Our DFT code, HSEsol relaxation (4 atoms, 384 k-points, 5 steps): 93 s on 16 vCPUs (AMD EPYC)"}, {"method": "PBE0", "program": "our DFT code", "values": {"volume": 20.15, "a": 4.124, "c": 5.472}, "minus_measured": {"volume": 0.24, "a": 0.016, "c": 0.022}, "volume_above_measured_percent": 1.2, "vCPU_hours": 2.0, "longest_run": "Our DFT code, PBE0 single point (4 atoms, 384 k-points, spin-polarised): 3.2 min on 16 vCPUs (Intel Xeon)"}, {"method": "r²SCAN0", "program": "our DFT code", "values": {"volume": 19.84, "a": 4.1, "c": 5.451}, "minus_measured": {"volume": -0.07, "a": -0.008, "c": 0.001}, "volume_above_measured_percent": -0.4, "vCPU_hours": 2.9, "longest_run": "Our DFT code, r²SCAN0 relaxation (4 atoms, 384 k-points, 5 steps): 5.4 min on 16 vCPUs (Intel Xeon)"}, {"method": "r²SCANh", "program": "our DFT code", "values": {"volume": 20.1, "a": 4.121, "c": 5.466}, "minus_measured": {"volume": 0.19, "a": 0.013, "c": 0.016}, "volume_above_measured_percent": 0.9, "vCPU_hours": 0.94, "longest_run": "Our DFT code, r²SCANh relaxation (4 atoms, 384 k-points, 5 steps): 88 s on 16 vCPUs (AMD EPYC)"}]}, "without_a_value": [{"methods": ["revTPSS in VASP"], "why": "Our set-up doesn't run it."}, {"methods": ["r²SCAN-L in VASP"], "why": "Our set-up doesn't run it."}]}